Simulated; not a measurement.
{"formula": "Ni3P", "space_group": "I-4", "property": "formation and cohesive energy", "units": {"formation energy": "eV per atom"}, "notes": ["A measured enthalpy of formation is usually for about 298 K, and from the elements in their standard states. It includes zero-point motion and the heat that the compound and its elements take up from 0 K, which a calculated formation energy leaves out.", "The measured volume is a single paper's, mostly at room temperature, and other papers' can differ from it by 1 or 2%.", "Where a quantity has two measured values, the differences are from the first that is of the same thing as the calculation.", "The starting structure is a measured one from the Crystallography Open Database, with 16 atoms in the primitive cell.", "Each ground state has the lowest of a few collinear magnetic orders, which needn't be the real crystal's.", "A method without structure_from relaxed the crystal itself. Its time sums all of its runs on this crystal, with any search of magnetic orders. A method with structure_from starts from that ground state, whose runs its time leaves out, and so does one with relaxed_again_from, which then relaxes the crystal by its own method. Runs on elements and free atoms, which many crystals share, are mostly left out too. Machines differ, so like runs' times can differ severalfold. K-points are counted before symmetry."], "notes_on_several_methods": [{"methods": ["B3LYP", "HSE06", "HSE06+D3", "HSEsol", "PBE0", "r²SCAN0", "r²SCANh"], "note": "Elemental Ni's magnetic order and energy are in doubt, since its d orbitals have several states. In our tests in HSE06, a ferromagnet of lower symmetry lay 0.05 eV per atom below the cubic one that was compared."}], "measured": [{"quantity": "enthalpy of formation", "value": -0.497, "conditions": "give or take 0.021, interpolated from the trend with composition, by direct drop calorimetry, taken here to be of the form with space group I-4", "source": "Delsante and Borzone, 2010", "remark": "Measured enthalpies take phosphorus as white or red, and white lies well above the black form that is calculated."}, {"quantity": "enthalpy of formation", "value": -0.54, "conditions": "at 298 K, taken here to be of the form with space group I-4", "source": "quoted by Stevanović et al., Physical Review B, 2012", "remark": "Measured enthalpies take phosphorus as white or red, and white lies well above the black form that is calculated."}], "calculated": {"learned potentials": [{"method": "MACE-MPA-0 (a learned potential that was trained on PBE), at its own relaxed structure and not DFT's", "program": "UPET 0.3.1; MACE 0.3.16; ASE 3.30", "values": {"formation energy": -0.445}, "minus_measured": {"formation energy": 0.052}, "vCPU_hours": 0.41, "longest_run": "The learned potentials MACE-MPA-0, PET-MAD, PET-OMat and PET-OMATPES, relaxation in each (42 atoms): 49 s on 4 vCPUs (AMD EPYC)", "time_is_shared_with": ["PET-OMATPES", "PET-OMat"]}, {"method": "PET-OMat (a learned potential that was trained on PBE), at its own relaxed structure and not DFT's", "program": "UPET 0.3.1; MACE 0.3.16; ASE 3.30", "values": {"formation energy": -0.445}, "minus_measured": {"formation energy": 0.052}, "vCPU_hours": 0.41, "longest_run": "The learned potentials MACE-MPA-0, PET-MAD, PET-OMat and PET-OMATPES, relaxation in each (42 atoms): 49 s on 4 vCPUs (AMD EPYC)", "time_is_shared_with": ["PET-OMATPES", "MACE-MPA-0"]}, {"method": "PET-OMATPES (a learned potential that was trained on r²SCAN), at its own relaxed structure and not DFT's", "program": "UPET 0.3.1; MACE 0.3.16; ASE 3.30", "values": {"formation energy": -0.426}, "minus_measured": {"formation energy": 0.071}, "vCPU_hours": 0.41, "longest_run": "The learned potentials MACE-MPA-0, PET-MAD, PET-OMat and PET-OMATPES, relaxation in each (42 atoms): 49 s on 4 vCPUs (AMD EPYC)", "time_is_shared_with": ["PET-OMat", "MACE-MPA-0"]}], "the local density approximation": [{"method": "LDA", "program": "our DFT code", "notes": ["Its PAW files were made for PBE, and in tests two programs' LDA formation energies typically differed by 0.01 eV per atom, and by 0.02 in oxides."], "values": {"formation energy": -0.537}, "minus_measured": {"formation energy": -0.04}, "volume_above_measured_percent": -6.7, "magnetic_order": "none", "vCPU_hours": 3.6, "longest_run": "Our DFT code, LDA single point (16 atoms, 192 k-points, spin-polarised, light settings): 3.9 min on 4 vCPUs (Intel Xeon)"}], "GGAs": [{"method": "AM05", "program": "VASP 6.6.1", "values": {"formation energy": -0.536}, "minus_measured": {"formation energy": -0.039}, "volume_above_measured_percent": -4.3, "magnetic_order": "none"}, {"method": "BLYP", "program": "our DFT code", "values": {"formation energy": -0.298}, "minus_measured": {"formation energy": 0.199}, "volume_above_measured_percent": 5.8, "magnetic_order": "none", "vCPU_hours": 3.7, "longest_run": "Our DFT code, BLYP single point (16 atoms, 160 k-points, spin-polarised, light settings): 5.5 min on 4 vCPUs (Intel Xeon)"}, {"method": "PBE", "program": "VASP 6.6.1", "values": {"formation energy": -0.447}, "minus_measured": {"formation energy": 0.05}, "volume_above_measured_percent": 0.2, "magnetic_order": "none"}, {"method": "PBE", "program": "our DFT code", "values": {"formation energy": -0.45}, "minus_measured": {"formation energy": 0.047}, "volume_above_measured_percent": 0.1, "magnetic_order": "none", "vCPU_hours": 3.2, "longest_run": "Our DFT code, PBE single point (16 atoms, 180 k-points, spin-polarised, light settings): 3.3 min on 4 vCPUs (Intel Xeon)"}, {"method": "PBEsol", "program": "our DFT code", "values": {"formation energy": -0.515}, "minus_measured": {"formation energy": -0.018}, "volume_above_measured_percent": -4.0, "magnetic_order": "none", "vCPU_hours": 4.0, "longest_run": "Our DFT code, PBEsol single point (16 atoms, 180 k-points, spin-polarised, light settings): 5.7 min on 4 vCPUs (Intel Xeon)"}, {"method": "PBEsol", "program": "VASP 6.6.1", "values": {"formation energy": -0.512}, "minus_measured": {"formation energy": -0.015}, "volume_above_measured_percent": -3.8, "magnetic_order": "none"}, {"method": "revPBE", "program": "our DFT code", "values": {"formation energy": -0.423}, "minus_measured": {"formation energy": 0.074}, "volume_above_measured_percent": 1.8, "magnetic_order": "none", "vCPU_hours": 3.9, "longest_run": "Our DFT code, revPBE single point (16 atoms, 180 k-points, spin-polarised, light settings): 2.9 min on 4 vCPUs (Intel Xeon)"}, {"method": "RPBE", "program": "our DFT code", "values": {"formation energy": -0.413}, "minus_measured": {"formation energy": 0.084}, "volume_above_measured_percent": 2.5, "magnetic_order": "none", "vCPU_hours": 4.3, "longest_run": "Our DFT code, RPBE single point (32 atoms, 96 k-points, spin-polarised, light settings): 4.3 min on 16 vCPUs (Intel Xeon)"}], "GGAs with dispersion forces": [{"method": "BEEF-vdW", "program": "VASP 6.6.1", "values": {"formation energy": -0.412}, "minus_measured": {"formation energy": 0.085}, "volume_above_measured_percent": 1.5, "magnetic_order": "none"}, {"method": "optB86b-vdW", "program": "VASP 6.6.1", "values": {"formation energy": -0.446}, "minus_measured": {"formation energy": 0.051}, "volume_above_measured_percent": -1.6, "magnetic_order": "none"}, {"method": "optB88-vdW", "program": "VASP 6.6.1", "values": {"formation energy": -0.395}, "minus_measured": {"formation energy": 0.102}, "volume_above_measured_percent": 0.6, "magnetic_order": "none"}, {"method": "PBE+D3", "program": "our DFT code", "values": {"formation energy": -0.517}, "minus_measured": {"formation energy": -0.02}, "volume_above_measured_percent": -3.4, "magnetic_order": "none", "vCPU_hours": 3.5, "longest_run": "Our DFT code, PBE+D3 single point (16 atoms, 180 k-points, spin-polarised, light settings): 6.0 min on 4 vCPUs (Intel Xeon)"}, {"method": "rev-vdW-DF2", "program": "VASP 6.6.1", "values": {"formation energy": -0.443}, "minus_measured": {"formation energy": 0.054}, "volume_above_measured_percent": -1.2, "magnetic_order": "none"}, {"method": "revPBE+D3", "program": "our DFT code", "values": {"formation energy": -0.557}, "minus_measured": {"formation energy": -0.06}, "volume_above_measured_percent": -5.2, "magnetic_order": "none", "vCPU_hours": 4.3, "longest_run": "Our DFT code, revPBE+D3 single point (16 atoms, 180 k-points, spin-polarised, light settings): 5.2 min on 4 vCPUs (Intel Xeon)"}, {"method": "rVV10", "program": "VASP 6.6.1", "values": {"formation energy": -0.352}, "minus_measured": {"formation energy": 0.145}, "volume_above_measured_percent": 1.9, "magnetic_order": "none"}, {"method": "vdW-DF-cx", "program": "VASP 6.6.1", "values": {"formation energy": -0.475}, "minus_measured": {"formation energy": 0.022}, "volume_above_measured_percent": -2.9, "magnetic_order": "none"}, {"method": "vdW-DF2", "program": "VASP 6.6.1", "values": {"formation energy": -0.222}, "minus_measured": {"formation energy": 0.275}, "volume_above_measured_percent": 9.0, "magnetic_order": "none"}, {"method": "vdW-DF3-opt2", "program": "VASP 6.6.1", "values": {"formation energy": -0.448}, "minus_measured": {"formation energy": 0.049}, "volume_above_measured_percent": -1.5, "magnetic_order": "none"}, {"method": "BEEF-vdW, with its ensemble's spread", "program": "VASP 6.6.1", "relaxed_again_from": "r²SCAN", "uncertainty_of_the_calculation": {"formation energy": 0.11}, "values": {"formation energy": -0.412}, "minus_measured": {"formation energy": 0.085}}], "meta-GGAs": [{"method": "LAK", "program": "VASP 6.6.1", "values": {"formation energy": -0.341}, "minus_measured": {"formation energy": 0.156}, "volume_above_measured_percent": 0.6, "magnetic_order": "none"}, {"method": "MS2", "program": "VASP 6.6.1", "values": {"formation energy": -0.335}, "minus_measured": {"formation energy": 0.162}, "volume_above_measured_percent": -4.0, "magnetic_order": "none"}, {"method": "OFR2", "program": "VASP 6.6.1", "notes": ["In our tests this functional took one or more elements, which it isn't run on, to energies that seem too low by over 0.1 eV per atom. A compound could do the same."], "values": {"formation energy": -0.42}, "minus_measured": {"formation energy": 0.077}, "volume_above_measured_percent": -3.3, "magnetic_order": "none"}, {"method": "revTPSS", "program": "VASP 6.6.1", "notes": ["In our tests this functional took one or more elements, which it isn't run on, to energies that seem too low by over 0.1 eV per atom. A compound could do the same."], "values": {"formation energy": -0.468}, "minus_measured": {"formation energy": 0.029}, "volume_above_measured_percent": -4.6, "magnetic_order": "none"}, {"method": "r²SCAN", "program": "our DFT code", "values": {"formation energy": -0.438}, "minus_measured": {"formation energy": 0.059}, "volume_above_measured_percent": -3.1, "magnetic_order": "none", "vCPU_hours": 2.9, "H100_GPU_hours": 0.022, "longest_run": "Our DFT code, r²SCAN single point (16 atoms, 180 k-points, spin-polarised, light settings): 4.5 min on 4 vCPUs (Intel Xeon)"}, {"method": "r²SCAN", "program": "VASP 6.6.1", "values": {"formation energy": -0.432}, "minus_measured": {"formation energy": 0.065}, "volume_above_measured_percent": -3.2, "magnetic_order": "none"}, {"method": "r²SCAN", "program": "ABINIT 10.8.3", "values": {"formation energy": -0.426}, "minus_measured": {"formation energy": 0.071}, "volume_above_measured_percent": -2.5, "magnetic_order": "none"}, {"method": "r²SCAN+D3", "program": "our DFT code", "values": {"formation energy": -0.473}, "minus_measured": {"formation energy": 0.024}, "volume_above_measured_percent": -4.7, "magnetic_order": "none", "vCPU_hours": 7.0, "longest_run": "Our DFT code, r²SCAN+D3 single point (16 atoms, 180 k-points, spin-polarised, light settings): 7.4 min on 4 vCPUs (Intel Xeon)"}, {"method": "r²SCAN+D4", "program": "our DFT code", "values": {"formation energy": -0.461}, "minus_measured": {"formation energy": 0.036}, "volume_above_measured_percent": -4.0, "magnetic_order": "none", "vCPU_hours": 5.8, "longest_run": "Our DFT code, r²SCAN+D4 single point (16 atoms, 180 k-points, spin-polarised, light settings): 9.9 min on 4 vCPUs (Intel Xeon)"}, {"method": "r²SCAN+rVV10", "program": "our DFT code", "values": {"formation energy": -0.449}, "minus_measured": {"formation energy": 0.048}, "volume_above_measured_percent": -4.0, "magnetic_order": "none", "vCPU_hours": 7.4, "longest_run": "Our DFT code, r²SCAN+rVV10 single point (32 atoms, 96 k-points, spin-polarised, light settings): 6.9 min on 16 vCPUs (Intel Xeon)"}, {"method": "r²SCAN-L", "program": "VASP 6.6.1", "notes": ["In our tests this functional took one or more elements, which it isn't run on, to energies that seem too low by over 0.1 eV per atom. A compound could do the same."], "values": {"formation energy": -0.367}, "minus_measured": {"formation energy": 0.13}, "volume_above_measured_percent": -0.6, "magnetic_order": "none"}], "hybrid functionals": [{"method": "B3LYP", "program": "our DFT code", "values": {"formation energy": -0.351}, "minus_measured": {"formation energy": 0.146}, "volume_above_measured_percent": 0.9, "magnetic_order": "none", "vCPU_hours": 10, "H100_GPU_hours": 0.0015, "longest_run": "Our DFT code, B3LYP relaxation (16 atoms, 81 k-points, 5 steps): 9.0 min on 16 vCPUs (Intel Xeon)"}, {"method": "HSE06", "program": "our DFT code", "values": {"formation energy": -0.491}, "minus_measured": {"formation energy": 0.006}, "volume_above_measured_percent": -1.6, "magnetic_order": "ferromagnetic", "vCPU_hours": 37, "H100_GPU_hours": 0.022, "longest_run": "Our DFT code, HSE06 single point (16 atoms, 81 k-points, spin-polarised): 23 min on 32 vCPUs (Intel Xeon)", "notes_on_the_results": {"notes": ["Its formation energy is from fcc Ni (space group Fm-3m, antiferromagnetic in the lowest state that our search found in HSE06, unlike the real metal) and black P (space group Cmce; measured enthalpies usually start from red P or else from white P, which lies higher)."]}}, {"method": "HSE06+D3", "program": "our DFT code", "values": {"formation energy": -0.583}, "minus_measured": {"formation energy": -0.086}, "volume_above_measured_percent": -5.8, "magnetic_order": "ferromagnetic", "vCPU_hours": 40, "longest_run": "Our DFT code, HSE06+D3 relaxation (16 atoms, 81 k-points, spin-polarised, 6 steps): 24 min on 32 vCPUs (Intel Xeon)"}, {"method": "HSEsol", "program": "our DFT code", "values": {"formation energy": -0.548}, "minus_measured": {"formation energy": -0.051}, "volume_above_measured_percent": -4.6, "magnetic_order": "ferromagnetic", "vCPU_hours": 69, "H100_GPU_hours": 0.0015, "longest_run": "Our DFT code, HSEsol relaxation (16 atoms, 81 k-points, spin-polarised, 6 steps): 58 min on 32 vCPUs (Intel Xeon)"}, {"method": "PBE0", "program": "our DFT code", "values": {"formation energy": -0.451}, "minus_measured": {"formation energy": 0.046}, "volume_above_measured_percent": -4.1, "magnetic_order": "none", "vCPU_hours": 13, "H100_GPU_hours": 0.0015, "longest_run": "Our DFT code, PBE0 relaxation (16 atoms, 81 k-points, 6 steps): 16 min on 16 vCPUs (Intel Xeon)", "notes_on_the_results": {"notes": ["Its formation energy is from fcc Ni (space group Fm-3m, antiferromagnetic in the lowest state that our search found in PBE0, unlike the real metal) and black P (space group Cmce; measured enthalpies start from red P or else from white P, which lies higher)."]}}, {"method": "r²SCAN0", "program": "our DFT code", "values": {"formation energy": -0.412}, "minus_measured": {"formation energy": 0.085}, "volume_above_measured_percent": -3.2, "magnetic_order": "ferromagnetic", "vCPU_hours": 78, "H100_GPU_hours": 0.0015, "longest_run": "Our DFT code, r²SCAN0 relaxation (16 atoms, 81 k-points, spin-polarised, 6 steps): 86 min on 32 vCPUs (Intel Xeon)", "notes_on_the_results": {"notes": ["Its formation energy is from fcc Ni (space group Fm-3m, antiferromagnetic in the lowest state that our search found in r²SCAN0, unlike the real metal) and black P (space group Cmce; measured enthalpies start from red P or else from white P, which lies higher)."]}}, {"method": "r²SCANh", "program": "our DFT code", "values": {"formation energy": -0.445}, "minus_measured": {"formation energy": 0.052}, "volume_above_measured_percent": -4.4, "magnetic_order": "none", "vCPU_hours": 13, "H100_GPU_hours": 0.0015, "longest_run": "Our DFT code, r²SCANh single point (16 atoms, 81 k-points, spin-polarised): 9.4 min on 32 vCPUs (AMD EPYC)"}], "the RPA": [{"method": "RPA", "program": "VASP 6.6.1", "structure_from": "r²SCAN", "uncertainty_of_the_calculation": {"formation energy": 0.05}, "notes": ["The RPA's orbitals, r²SCAN's and not PBEsol's, were chosen here partly because they matched measured energies and volumes slightly better, in tests that may have included this crystal."], "values": {"formation energy": -0.36}, "minus_measured": {"formation energy": 0.14}}]}, "without_a_value": [{"methods": ["PBE+U in our DFT code"], "why": "It ran, and gave no value of this that we count."}, {"methods": ["SCAN in VASP"], "why": "Our set-up doesn't run it."}], "notes_on_the_results": {"notes_on_several_methods": [{"methods": ["LDA", "BLYP", "PBE in our DFT code", "PBEsol in our DFT code", "revPBE", "RPBE", "PBE+D3", "revPBE+D3", "MS2", "OFR2", "revTPSS", "r²SCAN in our DFT code", "r²SCAN+D3", "r²SCAN+D4", "r²SCAN-L", "HSE06+D3"], "note": "Its formation energy is from ferromagnetic fcc Ni (space group Fm-3m) and black P (space group Cmce; measured enthalpies usually start from red P or else from white P, which lies higher)."}]}}